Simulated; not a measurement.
{"formula": "CsLiSO4", "space_group": "Pnma", "property": "cell", "units": {"volume": "Å³ per atom", "a": "Å", "b": "Å", "c": "Å"}, "notes": ["The measured volume is a single paper's, mostly at room temperature, and other papers' can differ from it by 1 or 2%.", "A calculated cell leaves out zero-point and thermal expansion, unless its method names them.", "The starting structure is a measured one from the Crystallography Open Database, with 28 atoms in the primitive cell.", "A method without structure_from relaxed the crystal itself. Its time sums all of its runs on this crystal, with any search of magnetic orders. A method with structure_from starts from that ground state, whose runs its time leaves out, and so does one with relaxed_again_from, which then relaxes the crystal by its own method. Runs on elements and free atoms, which many crystals share, are mostly left out too. Machines differ, so like runs' times can differ severalfold. K-points are counted before symmetry."], "measured": [{"quantity": "volume", "value": 16.25, "conditions": "at an unlisted temperature", "source": "Doklady Akademii Nauk SSSR 247, 1384, 1979; COD 1530212"}, {"quantity": "a", "value": 8.82, "conditions": "at an unlisted temperature", "source": "Doklady Akademii Nauk SSSR 247, 1384, 1979; COD 1530212"}, {"quantity": "b", "value": 5.456, "conditions": "at an unlisted temperature", "source": "Doklady Akademii Nauk SSSR 247, 1384, 1979; COD 1530212"}, {"quantity": "c", "value": 9.456, "conditions": "at an unlisted temperature", "source": "Doklady Akademii Nauk SSSR 247, 1384, 1979; COD 1530212"}], "calculated": {"the local density approximation": [{"method": "LDA", "program": "our DFT code", "values": {"volume": 14.92, "a": 8.323, "b": 5.34, "c": 9.402}, "minus_measured": {"volume": -1.33, "a": -0.497, "b": -0.116, "c": -0.054}, "volume_above_measured_percent": -8.2, "vCPU_hours": 0.29, "longest_run": "Our DFT code, LDA relaxation (28 atoms, 24 k-points, 8 steps): 1.7 min on 4 vCPUs (Intel Xeon)"}], "GGAs": [{"method": "AM05", "program": "VASP 6.6.1", "values": {"volume": 16.83, "a": 8.891, "b": 5.493, "c": 9.65}, "minus_measured": {"volume": 0.58, "a": 0.071, "b": 0.037, "c": 0.194}, "volume_above_measured_percent": 3.6}, {"method": "BLYP", "program": "our DFT code", "values": {"volume": 17.78, "a": 9.168, "b": 5.57, "c": 9.749}, "minus_measured": {"volume": 1.53, "a": 0.348, "b": 0.114, "c": 0.293}, "volume_above_measured_percent": 9.4, "vCPU_hours": 0.51, "longest_run": "Our DFT code, BLYP relaxation (28 atoms, 24 k-points, 17 steps): 3.9 min on 4 vCPUs (Intel Xeon)"}, {"method": "PBE", "program": "our DFT code", "values": {"volume": 17.14, "a": 8.961, "b": 5.526, "c": 9.693}, "minus_measured": {"volume": 0.89, "a": 0.141, "b": 0.07, "c": 0.237}, "volume_above_measured_percent": 5.5, "vCPU_hours": 0.38, "longest_run": "Our DFT code, PBE relaxation (28 atoms, 24 k-points, 16 steps): 93 s on 4 vCPUs (AMD EPYC)"}, {"method": "PBEsol", "program": "our DFT code", "values": {"volume": 16.13, "a": 8.667, "b": 5.447, "c": 9.566}, "minus_measured": {"volume": -0.12, "a": -0.153, "b": -0.009, "c": 0.11}, "volume_above_measured_percent": -0.8, "vCPU_hours": 0.4, "longest_run": "Our DFT code, PBEsol relaxation (28 atoms, 24 k-points, 10 steps): 1.7 min on 4 vCPUs (Intel Xeon)"}, {"method": "revPBE", "program": "our DFT code", "values": {"volume": 18.29, "a": 9.256, "b": 5.617, "c": 9.849}, "minus_measured": {"volume": 2.04, "a": 0.436, "b": 0.161, "c": 0.393}, "volume_above_measured_percent": 12.5, "vCPU_hours": 0.63, "longest_run": "Our DFT code, revPBE relaxation (28 atoms, 24 k-points, 16 steps): 3.7 min on 4 vCPUs (Intel Xeon)"}, {"method": "RPBE", "program": "our DFT code", "values": {"volume": 18.5, "a": 9.311, "b": 5.635, "c": 9.876}, "minus_measured": {"volume": 2.25, "a": 0.491, "b": 0.179, "c": 0.42}, "volume_above_measured_percent": 13.9, "vCPU_hours": 0.81, "longest_run": "Our DFT code, RPBE relaxation (28 atoms, 24 k-points, 17 steps): 3.9 min on 4 vCPUs (Intel Xeon)"}], "GGAs with dispersion forces": [{"method": "BEEF-vdW", "program": "VASP 6.6.1", "values": {"volume": 17.34, "a": 8.986, "b": 5.555, "c": 9.728}, "minus_measured": {"volume": 1.09, "a": 0.166, "b": 0.099, "c": 0.272}, "volume_above_measured_percent": 6.7}, {"method": "optB86b-vdW", "program": "VASP 6.6.1", "values": {"volume": 16.03, "a": 8.561, "b": 5.46, "c": 9.601}, "minus_measured": {"volume": -0.22, "a": -0.259, "b": 0.004, "c": 0.145}, "volume_above_measured_percent": -1.4}, {"method": "optB88-vdW", "program": "VASP 6.6.1", "values": {"volume": 16.05, "a": 8.567, "b": 5.461, "c": 9.606}, "minus_measured": {"volume": -0.2, "a": -0.253, "b": 0.005, "c": 0.15}, "volume_above_measured_percent": -1.2}, {"method": "PBE+D3", "program": "our DFT code", "values": {"volume": 16.3, "a": 8.691, "b": 5.466, "c": 9.608}, "minus_measured": {"volume": 0.05, "a": -0.129, "b": 0.01, "c": 0.152}, "volume_above_measured_percent": 0.3, "vCPU_hours": 0.27, "longest_run": "Our DFT code, PBE+D3 relaxation (28 atoms, 24 k-points, 8 steps): 44 s on 4 vCPUs (AMD EPYC)"}, {"method": "rev-vdW-DF2", "program": "VASP 6.6.1", "values": {"volume": 16.12, "a": 8.602, "b": 5.465, "c": 9.604}, "minus_measured": {"volume": -0.13, "a": -0.218, "b": 0.009, "c": 0.148}, "volume_above_measured_percent": -0.8}, {"method": "revPBE+D3", "program": "our DFT code", "values": {"volume": 16.7, "a": 8.794, "b": 5.502, "c": 9.667}, "minus_measured": {"volume": 0.45, "a": -0.026, "b": 0.046, "c": 0.211}, "volume_above_measured_percent": 2.8, "vCPU_hours": 0.29, "longest_run": "Our DFT code, revPBE+D3 relaxation (28 atoms, 16 k-points, 8 steps): 47 s on 4 vCPUs (AMD EPYC)"}, {"method": "rVV10", "program": "VASP 6.6.1", "values": {"volume": 16.03, "a": 8.565, "b": 5.456, "c": 9.606}, "minus_measured": {"volume": -0.22, "a": -0.255, "b": 0.0, "c": 0.15}, "volume_above_measured_percent": -1.4}, {"method": "vdW-DF-cx", "program": "VASP 6.6.1", "values": {"volume": 16.21, "a": 8.612, "b": 5.476, "c": 9.623}, "minus_measured": {"volume": -0.04, "a": -0.208, "b": 0.02, "c": 0.167}, "volume_above_measured_percent": -0.3}, {"method": "vdW-DF2", "program": "VASP 6.6.1", "values": {"volume": 16.91, "a": 8.827, "b": 5.536, "c": 9.691}, "minus_measured": {"volume": 0.66, "a": 0.007, "b": 0.08, "c": 0.235}, "volume_above_measured_percent": 4.1}, {"method": "vdW-DF3-opt2", "program": "VASP 6.6.1", "values": {"volume": 15.91, "a": 8.54, "b": 5.447, "c": 9.576}, "minus_measured": {"volume": -0.34, "a": -0.28, "b": -0.009, "c": 0.12}, "volume_above_measured_percent": -2.1}], "meta-GGAs": [{"method": "LAK", "program": "VASP 6.6.1", "values": {"volume": 15.94, "a": 8.614, "b": 5.431, "c": 9.54}, "minus_measured": {"volume": -0.31, "a": -0.206, "b": -0.025, "c": 0.084}, "volume_above_measured_percent": -1.9}, {"method": "MS2", "program": "VASP 6.6.1", "values": {"volume": 16.22, "a": 8.731, "b": 5.446, "c": 9.549}, "minus_measured": {"volume": -0.03, "a": -0.089, "b": -0.01, "c": 0.093}, "volume_above_measured_percent": -0.2}, {"method": "r²SCAN", "program": "our DFT code", "values": {"volume": 16.14, "a": 8.661, "b": 5.458, "c": 9.562}, "minus_measured": {"volume": -0.11, "a": -0.159, "b": 0.002, "c": 0.106}, "volume_above_measured_percent": -0.7, "vCPU_hours": 0.27, "H100_GPU_hours": 0.0009, "longest_run": "Our DFT code, r²SCAN relaxation (28 atoms, 24 k-points, 7 steps): 57 s on 4 vCPUs (AMD EPYC 9R45)"}, {"method": "r²SCAN", "program": "VASP 6.6.1", "values": {"volume": 16.15, "a": 8.664, "b": 5.456, "c": 9.568}, "minus_measured": {"volume": -0.1, "a": -0.156, "b": 0.0, "c": 0.112}, "volume_above_measured_percent": -0.6}, {"method": "r²SCAN+D3", "program": "our DFT code", "values": {"volume": 15.76, "a": 8.53, "b": 5.426, "c": 9.537}, "minus_measured": {"volume": -0.49, "a": -0.29, "b": -0.03, "c": 0.081}, "volume_above_measured_percent": -3.0, "vCPU_hours": 0.48, "longest_run": "Our DFT code, r²SCAN+D3 single point (28 atoms, 24 k-points, spin-polarised): 82 s on 4 vCPUs (Intel Xeon)"}, {"method": "r²SCAN+D4", "program": "our DFT code", "values": {"volume": 15.89, "a": 8.577, "b": 5.437, "c": 9.543}, "minus_measured": {"volume": -0.36, "a": -0.243, "b": -0.019, "c": 0.087}, "volume_above_measured_percent": -2.2, "vCPU_hours": 0.65, "longest_run": "Our DFT code, r²SCAN+D4 single point (28 atoms, 24 k-points, spin-polarised): 85 s on 4 vCPUs (Intel Xeon)"}, {"method": "r²SCAN+rVV10", "program": "our DFT code", "values": {"volume": 15.65, "a": 8.48, "b": 5.422, "c": 9.529}, "minus_measured": {"volume": -0.6, "a": -0.34, "b": -0.034, "c": 0.073}, "volume_above_measured_percent": -3.7, "vCPU_hours": 1.3, "longest_run": "Our DFT code, r²SCAN+rVV10 relaxation (28 atoms, 24 k-points, 10 steps): 1.7 min on 16 vCPUs (Intel Xeon)"}, {"method": "SCAN", "program": "VASP 6.6.1", "values": {"volume": 15.93, "a": 8.609, "b": 5.437, "c": 9.533}, "minus_measured": {"volume": -0.32, "a": -0.211, "b": -0.019, "c": 0.077}, "volume_above_measured_percent": -1.9}], "hybrid functionals": [{"method": "B3LYP", "program": "our DFT code", "values": {"volume": 17.06, "a": 9.002, "b": 5.505, "c": 9.638}, "minus_measured": {"volume": 0.81, "a": 0.182, "b": 0.049, "c": 0.182}, "volume_above_measured_percent": 5.0, "vCPU_hours": 3.6, "longest_run": "Our DFT code, B3LYP relaxation (28 atoms, 12 k-points, 13 steps): 10 min on 16 vCPUs (Intel Xeon)"}, {"method": "HSE06", "program": "our DFT code", "values": {"volume": 16.59, "a": 8.849, "b": 5.473, "c": 9.592}, "minus_measured": {"volume": 0.34, "a": 0.029, "b": 0.017, "c": 0.136}, "volume_above_measured_percent": 2.1, "vCPU_hours": 4.8, "longest_run": "Our DFT code, HSE06 relaxation (28 atoms, 12 k-points, 10 steps): 16 min on 16 vCPUs (Intel Xeon)"}, {"method": "HSE06+D3", "program": "our DFT code", "values": {"volume": 15.59, "a": 8.507, "b": 5.406, "c": 9.494}, "minus_measured": {"volume": -0.66, "a": -0.313, "b": -0.05, "c": 0.038}, "volume_above_measured_percent": -4.0, "vCPU_hours": 2.5, "longest_run": "Our DFT code, HSE06+D3 relaxation (28 atoms, 12 k-points, 6 steps): 3.2 min on 16 vCPUs (AMD EPYC)"}, {"method": "HSEsol", "program": "our DFT code", "values": {"volume": 15.85, "a": 8.629, "b": 5.413, "c": 9.498}, "minus_measured": {"volume": -0.4, "a": -0.191, "b": -0.043, "c": 0.042}, "volume_above_measured_percent": -2.5, "vCPU_hours": 2.5, "longest_run": "Our DFT code, HSEsol relaxation (28 atoms, 12 k-points, 9 steps): 7.1 min on 16 vCPUs (Intel Xeon)"}, {"method": "PBE0", "program": "our DFT code", "values": {"volume": 16.56, "a": 8.839, "b": 5.471, "c": 9.589}, "minus_measured": {"volume": 0.31, "a": 0.019, "b": 0.015, "c": 0.133}, "volume_above_measured_percent": 1.9, "vCPU_hours": 2.1, "longest_run": "Our DFT code, PBE0 relaxation (28 atoms, 12 k-points, 10 steps): 5.6 min on 16 vCPUs (AMD EPYC)"}, {"method": "r²SCAN0", "program": "our DFT code", "values": {"volume": 15.89, "a": 8.627, "b": 5.427, "c": 9.506}, "minus_measured": {"volume": -0.36, "a": -0.193, "b": -0.029, "c": 0.05}, "volume_above_measured_percent": -2.2, "vCPU_hours": 2.1, "longest_run": "Our DFT code, r²SCAN0 relaxation (28 atoms, 12 k-points, 5 steps): 5.2 min on 16 vCPUs (AMD EPYC)"}, {"method": "r²SCANh", "program": "our DFT code", "values": {"volume": 16.04, "a": 8.646, "b": 5.445, "c": 9.54}, "minus_measured": {"volume": -0.21, "a": -0.174, "b": -0.011, "c": 0.084}, "volume_above_measured_percent": -1.3, "vCPU_hours": 1.7, "longest_run": "Our DFT code, r²SCANh relaxation (28 atoms, 12 k-points, 5 steps): 4.2 min on 16 vCPUs (Intel Xeon)"}]}, "without_a_value": [{"methods": ["revTPSS in VASP"], "why": "Our set-up doesn't run it."}, {"methods": ["OFR2 in VASP"], "why": "Our set-up doesn't run it."}]}